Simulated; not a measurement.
{"formula": "V2O3", "space_group": "R-3c", "property": "cell", "units": {"volume": "Å³ per atom", "a": "Å", "c": "Å"}, "notes": ["The measured volume is a single paper's, mostly at room temperature, and other papers' can differ from it by 1 or 2%.", "A calculated cell leaves out zero-point and thermal expansion, unless its method names them.", "The starting structure is a measured one from the Crystallography Open Database, with 10 atoms in the primitive cell.", "The ground states with a U are in PBE+U (U = 2.4 eV on V) and r²SCAN+U (U = 1 eV on V).", "Each ground state has the lowest of a few collinear magnetic orders, which needn't be the real crystal's.", "A method without structure_from relaxed the crystal itself. Its time sums all of its runs on this crystal, with any search of magnetic orders. A method with structure_from starts from that ground state, whose runs its time leaves out, and so does one with relaxed_again_from, which then relaxes the crystal by its own method. Runs on elements and free atoms, which many crystals share, are mostly left out too. Machines differ, so like runs' times can differ severalfold. K-points are counted before symmetry."], "notes_on_several_methods": [{"methods": ["AM05", "BLYP", "PBE", "PBEsol", "revPBE", "RPBE", "BEEF-vdW", "optB86b-vdW", "optB88-vdW", "PBE+D3", "rev-vdW-DF2", "revPBE+D3", "rVV10", "vdW-DF-cx", "vdW-DF2", "vdW-DF3-opt2", "revTPSS", "r²SCAN", "r²SCAN+D3", "r²SCAN+D4", "r²SCAN+rVV10"], "note": "The ground state's runs didn't search the filling of the open d or f shell, so a state of lower energy, perhaps with a gap, may have been missed."}], "measured": [{"quantity": "volume", "value": 9.88, "conditions": "at an unlisted temperature", "source": "Rozier et al., Zeitschrift für anorganische und allgemeine Chemie 628, 1236, 2002; COD 1532124"}, {"quantity": "a", "value": 4.942, "conditions": "at an unlisted temperature", "source": "Rozier et al., Zeitschrift für anorganische und allgemeine Chemie 628, 1236, 2002; COD 1532124"}, {"quantity": "c", "value": 14.016, "conditions": "at an unlisted temperature", "source": "Rozier et al., Zeitschrift für anorganische und allgemeine Chemie 628, 1236, 2002; COD 1532124"}], "calculated": {"learned potentials": [{"method": "PET-OMATPES (a learned potential that was trained on r²SCAN), at its own relaxed structure and not DFT's", "program": "UPET 0.3.1; MACE 0.3.16; ASE 3.30", "calculation": "a look by learned potentials", "values": {"volume": 10.01}, "minus_measured": {"volume": 0.13}, "vCPU_hours": 0.76, "longest_run": "The learned potentials MACE-MPA-0, PET-MAD, PET-OMat and PET-OMATPES, relaxation in each (32 atoms): 75 s on 4 vCPUs (AMD EPYC)"}], "the local density approximation": [{"method": "LDA", "program": "our DFT code", "values": {"volume": 8.86}, "minus_measured": {"volume": -1.02}, "volume_above_measured_percent": -10.4, "magnetic_order": "none", "vCPU_hours": 6.6, "longest_run": "Our DFT code, LDA relaxation, unconverged (20 atoms, 200 k-points, spin-polarised, 33 steps): 8.0 min on 16 vCPUs (AMD EPYC)", "notes_on_the_results": {"notes": ["Its relaxed structure has space group C2/c."]}}], "GGAs": [{"method": "AM05", "program": "VASP 6.6.1", "values": {"volume": 9.36, "a": 4.773, "c": 14.242}, "minus_measured": {"volume": -0.52, "a": -0.169, "c": 0.226}, "volume_above_measured_percent": -5.2, "magnetic_order": "ferromagnetic"}, {"method": "BLYP", "program": "our DFT code", "values": {"volume": 10.24, "a": 4.971, "c": 14.352}, "minus_measured": {"volume": 0.36, "a": 0.029, "c": 0.336}, "volume_above_measured_percent": 3.6, "magnetic_order": "antiferromagnetic, undecided", "vCPU_hours": 4.2, "longest_run": "Our DFT code, BLYP single point (10 atoms, 1,024 k-points, spin-polarised): 3.2 min on 4 vCPUs (AMD EPYC)"}, {"method": "PBE", "program": "VASP 6.6.1", "values": {"volume": 9.88, "a": 4.894, "c": 14.285}, "minus_measured": {"volume": 0.0, "a": -0.048, "c": 0.269}, "volume_above_measured_percent": 0.0, "magnetic_order": "antiferromagnetic"}, {"method": "PBE", "program": "our DFT code", "values": {"volume": 9.87, "a": 4.892, "c": 14.284}, "minus_measured": {"volume": -0.01, "a": -0.05, "c": 0.268}, "volume_above_measured_percent": -0.1, "magnetic_order": "antiferromagnetic", "vCPU_hours": 17, "longest_run": "Our DFT code, PBE relaxation (20 atoms, 200 k-points, spin-polarised, 8 steps): 8.2 min on 16 vCPUs (Intel Xeon)"}, {"method": "PBEsol", "program": "our DFT code", "values": {"volume": 9.37, "a": 4.775, "c": 14.233}, "minus_measured": {"volume": -0.51, "a": -0.167, "c": 0.217}, "volume_above_measured_percent": -5.2, "magnetic_order": "ferromagnetic", "vCPU_hours": 4.2, "longest_run": "Our DFT code, PBEsol relaxation (20 atoms, 200 k-points, spin-polarised, 10 steps): 3.6 min on 16 vCPUs (AMD EPYC)"}, {"method": "PBEsol", "program": "VASP 6.6.1", "values": {"volume": 9.37, "a": 4.777, "c": 14.23}, "minus_measured": {"volume": -0.51, "a": -0.165, "c": 0.214}, "volume_above_measured_percent": -5.1, "magnetic_order": "ferromagnetic"}, {"method": "revPBE", "program": "our DFT code", "values": {"volume": 10.1, "a": 4.939, "c": 14.341}, "minus_measured": {"volume": 0.22, "a": -0.003, "c": 0.325}, "volume_above_measured_percent": 2.2, "magnetic_order": "antiferromagnetic, undecided", "vCPU_hours": 4.9, "longest_run": "Our DFT code, revPBE relaxation (20 atoms, 200 k-points, spin-polarised, 10 steps): 4.2 min on 16 vCPUs (AMD EPYC)"}, {"method": "RPBE", "program": "our DFT code", "values": {"volume": 10.18, "a": 4.956, "c": 14.365}, "minus_measured": {"volume": 0.3, "a": 0.014, "c": 0.349}, "volume_above_measured_percent": 3.1, "magnetic_order": "antiferromagnetic, undecided", "vCPU_hours": 2.8, "longest_run": "Our DFT code, RPBE relaxation (20 atoms, 200 k-points, spin-polarised, 6 steps): 2.6 min on 16 vCPUs (AMD EPYC)"}], "GGAs with dispersion forces": [{"method": "BEEF-vdW", "program": "VASP 6.6.1", "values": {"volume": 10.11, "a": 4.952, "c": 14.277}, "minus_measured": {"volume": 0.23, "a": 0.01, "c": 0.261}, "volume_above_measured_percent": 2.3, "magnetic_order": "antiferromagnetic, undecided"}, {"method": "optB86b-vdW", "program": "VASP 6.6.1", "values": {"volume": 9.66, "a": 4.848, "c": 14.232}, "minus_measured": {"volume": -0.22, "a": -0.094, "c": 0.216}, "volume_above_measured_percent": -2.3, "magnetic_order": "antiferromagnetic, undecided"}, {"method": "optB88-vdW", "program": "VASP 6.6.1", "values": {"volume": 9.81, "a": 4.885, "c": 14.237}, "minus_measured": {"volume": -0.07, "a": -0.057, "c": 0.221}, "volume_above_measured_percent": -0.8, "magnetic_order": "antiferromagnetic"}, {"method": "PBE+D3", "program": "our DFT code", "values": {"volume": 9.64, "a": 4.845, "c": 14.219}, "minus_measured": {"volume": -0.24, "a": -0.097, "c": 0.203}, "volume_above_measured_percent": -2.5, "magnetic_order": "antiferromagnetic", "vCPU_hours": 4.1, "longest_run": "Our DFT code, PBE+D3 relaxation (20 atoms, 256 k-points, spin-polarised, 7 steps): 4.1 min on 16 vCPUs (Intel Xeon)"}, {"method": "rev-vdW-DF2", "program": "VASP 6.6.1", "values": {"volume": 9.67, "a": 4.851, "c": 14.236}, "minus_measured": {"volume": -0.21, "a": -0.091, "c": 0.22}, "volume_above_measured_percent": -2.1, "magnetic_order": "antiferromagnetic, undecided"}, {"method": "revPBE+D3", "program": "our DFT code", "values": {"volume": 9.62, "a": 4.845, "c": 14.201}, "minus_measured": {"volume": -0.26, "a": -0.097, "c": 0.185}, "volume_above_measured_percent": -2.6, "magnetic_order": "antiferromagnetic", "vCPU_hours": 16, "longest_run": "Our DFT code, revPBE+D3 relaxation (20 atoms, 200 k-points, spin-polarised, 9 steps): 13 min on 16 vCPUs (AMD EPYC)"}, {"method": "rVV10", "program": "VASP 6.6.1", "values": {"volume": 10.05, "a": 4.932, "c": 14.311}, "minus_measured": {"volume": 0.17, "a": -0.01, "c": 0.295}, "volume_above_measured_percent": 1.7, "magnetic_order": "antiferromagnetic"}, {"method": "vdW-DF-cx", "program": "VASP 6.6.1", "values": {"volume": 9.45, "a": 4.793, "c": 14.242}, "minus_measured": {"volume": -0.43, "a": -0.149, "c": 0.226}, "volume_above_measured_percent": -4.4, "magnetic_order": "ferromagnetic, undecided"}, {"method": "vdW-DF2", "program": "VASP 6.6.1", "values": {"volume": 10.51, "a": 5.027, "c": 14.406}, "minus_measured": {"volume": 0.63, "a": 0.085, "c": 0.39}, "volume_above_measured_percent": 6.4, "magnetic_order": "antiferromagnetic, undecided"}, {"method": "vdW-DF3-opt2", "program": "VASP 6.6.1", "values": {"volume": 9.53, "a": 4.812, "c": 14.253}, "minus_measured": {"volume": -0.35, "a": -0.13, "c": 0.237}, "volume_above_measured_percent": -3.6, "magnetic_order": "ferromagnetic, undecided"}], "meta-GGAs": [{"method": "LAK", "program": "VASP 6.6.1", "values": {"volume": 10.36, "a": 5.061, "c": 14.007}, "minus_measured": {"volume": 0.48, "a": 0.119, "c": -0.009}, "volume_above_measured_percent": 4.8, "magnetic_order": "antiferromagnetic, undecided"}, {"method": "MS2", "program": "VASP 6.6.1", "values": {"volume": 10.06, "a": 5.016, "c": 13.852}, "minus_measured": {"volume": 0.18, "a": 0.074, "c": -0.164}, "volume_above_measured_percent": 1.8, "magnetic_order": "antiferromagnetic, undecided"}, {"method": "revTPSS", "program": "VASP 6.6.1", "values": {"volume": 9.81, "a": 4.906, "c": 14.118}, "minus_measured": {"volume": -0.07, "a": -0.036, "c": 0.102}, "volume_above_measured_percent": -0.7, "magnetic_order": "antiferromagnetic, undecided"}, {"method": "r²SCAN", "program": "our DFT code", "values": {"volume": 9.91, "a": 4.958, "c": 13.96}, "minus_measured": {"volume": 0.03, "a": 0.016, "c": -0.056}, "volume_above_measured_percent": 0.3, "magnetic_order": "antiferromagnetic, undecided", "vCPU_hours": 5.0, "longest_run": "Our DFT code, r²SCAN relaxation (20 atoms, 200 k-points, spin-polarised, 8 steps): 3.2 min on 16 vCPUs (AMD EPYC)"}, {"method": "r²SCAN", "program": "VASP 6.6.1", "values": {"volume": 9.92, "a": 4.962, "c": 13.952}, "minus_measured": {"volume": 0.04, "a": 0.02, "c": -0.064}, "volume_above_measured_percent": 0.4, "magnetic_order": "antiferromagnetic, undecided"}, {"method": "r²SCAN", "program": "ABINIT 10.8.3", "values": {"volume": 9.97, "a": 4.969, "c": 13.991}, "minus_measured": {"volume": 0.09, "a": 0.027, "c": -0.025}, "volume_above_measured_percent": 0.9, "magnetic_order": "antiferromagnetic"}, {"method": "r²SCAN+D3", "program": "our DFT code", "values": {"volume": 9.8, "a": 4.937, "c": 13.928}, "minus_measured": {"volume": -0.08, "a": -0.005, "c": -0.088}, "volume_above_measured_percent": -0.8, "magnetic_order": "antiferromagnetic, undecided", "vCPU_hours": 6.0, "longest_run": "Our DFT code, r²SCAN+D3 relaxation (20 atoms, 200 k-points, spin-polarised, 12 steps): 3.8 min on 16 vCPUs (AMD EPYC)"}, {"method": "r²SCAN+D4", "program": "our DFT code", "values": {"volume": 9.83, "a": 4.943, "c": 13.933}, "minus_measured": {"volume": -0.05, "a": 0.001, "c": -0.083}, "volume_above_measured_percent": -0.5, "magnetic_order": "antiferromagnetic, undecided", "vCPU_hours": 6.5, "longest_run": "Our DFT code, r²SCAN+D4 relaxation (20 atoms, 200 k-points, spin-polarised, 9 steps): 4.7 min on 16 vCPUs (Intel Xeon)"}, {"method": "r²SCAN+rVV10", "program": "our DFT code", "values": {"volume": 9.82, "a": 4.941, "c": 13.938}, "minus_measured": {"volume": -0.06, "a": -0.001, "c": -0.078}, "volume_above_measured_percent": -0.6, "magnetic_order": "antiferromagnetic, undecided", "vCPU_hours": 9.5, "longest_run": "Our DFT code, r²SCAN+rVV10 relaxation (20 atoms, 200 k-points, spin-polarised, 9 steps): 5.0 min on 16 vCPUs (AMD EPYC)"}, {"method": "SCAN", "program": "VASP 6.6.1", "values": {"volume": 10.0, "a": 4.987, "c": 13.924}, "minus_measured": {"volume": 0.12, "a": 0.045, "c": -0.092}, "volume_above_measured_percent": 1.1, "magnetic_order": "antiferromagnetic, undecided"}], "functionals with a Hubbard U": [{"method": "PBE+U", "program": "our DFT code", "values": {"volume": 10.45}, "minus_measured": {"volume": 0.57}, "volume_above_measured_percent": 5.7, "magnetic_order": "antiferromagnetic", "vCPU_hours": 5.4, "longest_run": "Our DFT code, PBE+U single point (20 atoms, 512 k-points, spin-polarised): 3.9 min on 16 vCPUs (Intel Xeon)", "notes_on_the_results": {"notes": ["Its relaxed structure has space group C2/c."]}}, {"method": "r²SCAN+U", "program": "our DFT code", "values": {"volume": 10.14}, "minus_measured": {"volume": 0.26}, "volume_above_measured_percent": 2.6, "magnetic_order": "antiferromagnetic, undecided", "vCPU_hours": 5.0, "longest_run": "Our DFT code, r²SCAN+U relaxation (10 atoms, 384 k-points, spin-polarised, 9 steps): 2.5 min on 16 vCPUs (Intel Xeon)", "notes_on_the_results": {"notes": ["Its relaxed structure has space group C2/c."]}}], "hybrid functionals": [{"method": "B3LYP", "program": "our DFT code", "values": {"volume": 10.32, "a": 5.057, "c": 13.987}, "minus_measured": {"volume": 0.44, "a": 0.115, "c": -0.029}, "volume_above_measured_percent": 4.5, "magnetic_order": "antiferromagnetic, undecided", "vCPU_hours": 91, "longest_run": "Our DFT code, B3LYP relaxation (20 atoms, 64 k-points, spin-polarised, 8 steps): 57 min on 16 vCPUs (AMD EPYC)"}, {"method": "HSE06", "program": "our DFT code", "values": {"volume": 10.06, "a": 5.014, "c": 13.861}, "minus_measured": {"volume": 0.18, "a": 0.072, "c": -0.155}, "volume_above_measured_percent": 1.8, "magnetic_order": "antiferromagnetic, undecided", "vCPU_hours": 89, "longest_run": "Our DFT code, HSE06 relaxation (20 atoms, 64 k-points, spin-polarised, 8 steps): 98 min on 16 vCPUs (Intel Xeon)"}, {"method": "HSE06+D3", "program": "our DFT code", "values": {"volume": 9.82, "a": 4.972, "c": 13.762}, "minus_measured": {"volume": -0.06, "a": 0.03, "c": -0.254}, "volume_above_measured_percent": -0.6, "magnetic_order": "antiferromagnetic, undecided", "vCPU_hours": 84, "longest_run": "Our DFT code, HSE06+D3 relaxation (20 atoms, 64 k-points, spin-polarised, 8 steps): 82 min on 16 vCPUs (Intel Xeon)"}, {"method": "HSEsol", "program": "our DFT code", "values": {"volume": 9.8, "a": 4.961, "c": 13.789}, "minus_measured": {"volume": -0.08, "a": 0.019, "c": -0.227}, "volume_above_measured_percent": -0.9, "magnetic_order": "antiferromagnetic, undecided", "vCPU_hours": 111, "longest_run": "Our DFT code, HSEsol relaxation (20 atoms, 64 k-points, spin-polarised, 7 steps): 78 min on 16 vCPUs (Intel Xeon)"}, {"method": "PBE0", "program": "our DFT code", "values": {"volume": 10.06, "a": 5.016, "c": 13.857}, "minus_measured": {"volume": 0.18, "a": 0.074, "c": -0.159}, "volume_above_measured_percent": 1.8, "magnetic_order": "antiferromagnetic, undecided", "vCPU_hours": 93, "longest_run": "Our DFT code, PBE0 relaxation (20 atoms, 64 k-points, spin-polarised, 9 steps): 82 min on 16 vCPUs (Intel Xeon)"}, {"method": "r²SCAN0", "program": "our DFT code", "values": {"volume": 10.02, "a": 5.021, "c": 13.764}, "minus_measured": {"volume": 0.14, "a": 0.079, "c": -0.252}, "volume_above_measured_percent": 1.4, "magnetic_order": "antiferromagnetic, undecided", "vCPU_hours": 95, "longest_run": "Our DFT code, r²SCAN0 single point (20 atoms, 64 k-points, spin-polarised): 72 min on 16 vCPUs (Intel Xeon)"}, {"method": "r²SCANh", "program": "our DFT code", "values": {"volume": 10.03, "a": 5.007, "c": 13.86}, "minus_measured": {"volume": 0.15, "a": 0.065, "c": -0.156}, "volume_above_measured_percent": 1.5, "magnetic_order": "antiferromagnetic, undecided", "vCPU_hours": 100, "longest_run": "Our DFT code, r²SCANh relaxation (20 atoms, 64 k-points, spin-polarised, 9 steps): 56 min on 16 vCPUs (Intel Xeon)"}]}, "without_a_value": [{"methods": ["r²SCAN-L in VASP"], "why": "Our set-up doesn't run it."}, {"methods": ["OFR2 in VASP"], "why": "Our set-up doesn't run it."}, {"methods": ["AFQMC on the volume"], "why": "Our set-up doesn't run it: As it's set up here, AFQMC walks closed shells at one k-point, so it takes only an insulator without moments, and this crystal isn't one."}]}